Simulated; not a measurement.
{"formula": "TiH2", "space_group": "Fm-3m", "property": "formation and cohesive energy", "units": {"formation energy": "eV per atom", "cohesive energy": "eV per atom"}, "notes": ["A measured enthalpy of formation is usually for about 298 K, and from the elements in their standard states. It includes zero-point motion and the heat that the compound and its elements take up from 0 K, which a calculated formation energy leaves out.", "The starting structure is a calculated one from the Materials Project, with 3 atoms in the primitive cell.", "Each ground state has the lowest of a few collinear magnetic orders, which needn't be the real crystal's.", "A method without structure_from relaxed the crystal itself. Its time sums all of its runs on this crystal, with any search of magnetic orders. A method with structure_from starts from that ground state, whose runs its time leaves out, and so does one with relaxed_again_from, which then relaxes the crystal by its own method. Runs on elements and free atoms, which many crystals share, are mostly left out too. Machines differ, so like runs' times can differ severalfold. K-points are counted before symmetry."], "measured": [{"quantity": "enthalpy of formation", "value": -0.483, "conditions": "taken here to be of the form with space group Fm-3m", "source": "quoted by Er et al., Physical Review B, 2009"}, {"quantity": "cohesive energy", "value": 3.62, "conditions": "as an enthalpy, which we made from the first enthalpy of formation above and the elements' measured enthalpies of atomisation at 298 K", "source": "for the elements, Cox et al., CODATA Key Values for Thermodynamics, 1989", "remark": "Vibrations, and the free atoms' spin–orbit coupling, usually put such a value below the cohesive energy that is calculated without them, most of all with light or with heavy elements."}], "calculated": {"learned potentials": [{"method": "MACE-MPA-0 (a learned potential that was trained on PBE), at its own relaxed structure and not DFT's", "program": "UPET 0.3.1; MACE 0.3.16; ASE 3.30", "values": {"formation energy": -0.486}, "minus_measured": {"formation energy": -0.003}, "vCPU_hours": 0.32, "longest_run": "The learned potentials MACE-MPA-0, PET-MAD, PET-OMat and PET-OMATPES, relaxation in each (16 atoms): 51 s on 4 vCPUs (AMD EPYC)", "time_is_shared_with": ["PET-OMATPES", "PET-OMat"]}, {"method": "PET-OMat (a learned potential that was trained on PBE), at its own relaxed structure and not DFT's", "program": "UPET 0.3.1; MACE 0.3.16; ASE 3.30", "values": {"formation energy": -0.48}, "minus_measured": {"formation energy": 0.003}, "vCPU_hours": 0.32, "longest_run": "The learned potentials MACE-MPA-0, PET-MAD, PET-OMat and PET-OMATPES, relaxation in each (16 atoms): 51 s on 4 vCPUs (AMD EPYC)", "time_is_shared_with": ["PET-OMATPES", "MACE-MPA-0"]}, {"method": "PET-OMATPES (a learned potential that was trained on r²SCAN), at its own relaxed structure and not DFT's", "program": "UPET 0.3.1; MACE 0.3.16; ASE 3.30", "values": {"formation energy": -0.54}, "minus_measured": {"formation energy": -0.057}, "vCPU_hours": 0.32, "longest_run": "The learned potentials MACE-MPA-0, PET-MAD, PET-OMat and PET-OMATPES, relaxation in each (16 atoms): 51 s on 4 vCPUs (AMD EPYC)", "time_is_shared_with": ["PET-OMat", "MACE-MPA-0"]}], "the local density approximation": [{"method": "LDA", "program": "our DFT code", "notes": ["Its PAW files were made for PBE, and in tests two programs' LDA formation energies typically differed by 0.01 eV per atom, and by 0.02 in oxides."], "values": {"formation energy": -0.696}, "minus_measured": {"formation energy": -0.213}, "magnetic_order": "none", "vCPU_hours": 0.04, "longest_run": "Our DFT code, LDA relaxation (3 atoms, 12×12×12 k-mesh, 7 steps): 3 s on 4 vCPUs (AMD EPYC)"}], "GGAs": [{"method": "AM05", "program": "VASP 6.6.1", "notes": ["H₂ and N₂ may have been run in smaller boxes in this functional, which moves their energies by about 4 and 3 meV per atom."], "values": {"formation energy": -0.519}, "minus_measured": {"formation energy": -0.036}, "magnetic_order": "none"}, {"method": "BLYP", "program": "our DFT code", "values": {"formation energy": -0.432}, "minus_measured": {"formation energy": 0.051}, "magnetic_order": "none", "vCPU_hours": 0.062, "longest_run": "Our DFT code, BLYP single point (3 atoms, 432 k-points, spin-polarised): 6 s on 4 vCPUs (AMD EPYC)"}, {"method": "PBE", "program": "VASP 6.6.1", "values": {"formation energy": -0.492}, "minus_measured": {"formation energy": -0.009}, "magnetic_order": "none"}, {"method": "PBE", "program": "our DFT code", "values": {"formation energy": -0.492}, "minus_measured": {"formation energy": -0.009}, "magnetic_order": "none", "vCPU_hours": 0.057, "longest_run": "Our DFT code, PBE relaxation (3 atoms, 21×21×21 k-mesh, spin-polarised, 5 steps): 6 s on 4 vCPUs (AMD EPYC)"}, {"method": "PBEsol", "program": "our DFT code", "values": {"formation energy": -0.592}, "minus_measured": {"formation energy": -0.109}, "magnetic_order": "none", "vCPU_hours": 0.053, "longest_run": "Our DFT code, PBEsol relaxation (3 atoms, 21×21×21 k-mesh, spin-polarised, 5 steps): 5 s on 4 vCPUs (AMD EPYC)"}, {"method": "PBEsol", "program": "VASP 6.6.1", "values": {"formation energy": -0.592}, "minus_measured": {"formation energy": -0.109}, "magnetic_order": "none"}, {"method": "revPBE", "program": "our DFT code", "values": {"formation energy": -0.404}, "minus_measured": {"formation energy": 0.079}, "magnetic_order": "ferromagnetic, undecided", "vCPU_hours": 0.064, "longest_run": "Our DFT code, revPBE single point (3 atoms, 432 k-points, spin-polarised): 6 s on 4 vCPUs (AMD EPYC)"}, {"method": "RPBE", "program": "our DFT code", "values": {"formation energy": -0.393}, "minus_measured": {"formation energy": 0.09}, "magnetic_order": "ferromagnetic, undecided", "vCPU_hours": 0.051, "longest_run": "Our DFT code, RPBE relaxation (3 atoms, 21×21×21 k-mesh, spin-polarised, 5 steps): 6 s on 4 vCPUs (AMD EPYC)"}], "GGAs with dispersion forces": [{"method": "BEEF-vdW", "program": "VASP 6.6.1", "values": {"formation energy": -0.389}, "minus_measured": {"formation energy": 0.094}, "magnetic_order": "ferromagnetic, undecided"}, {"method": "optB86b-vdW", "program": "VASP 6.6.1", "values": {"formation energy": -0.527}, "minus_measured": {"formation energy": -0.044}, "magnetic_order": "none"}, {"method": "optB88-vdW", "program": "VASP 6.6.1", "values": {"formation energy": -0.525}, "minus_measured": {"formation energy": -0.042}, "magnetic_order": "none"}, {"method": "PBE+D3", "program": "our DFT code", "values": {"formation energy": -0.564}, "minus_measured": {"formation energy": -0.081}, "magnetic_order": "none", "vCPU_hours": 0.041, "longest_run": "Our DFT code, PBE+D3 relaxation (3 atoms, 22×22×22 k-mesh, 4 steps): 4 s on 4 vCPUs (AMD EPYC)"}, {"method": "rev-vdW-DF2", "program": "VASP 6.6.1", "values": {"formation energy": -0.519}, "minus_measured": {"formation energy": -0.036}, "magnetic_order": "none"}, {"method": "revPBE+D3", "program": "our DFT code", "values": {"formation energy": -0.561}, "minus_measured": {"formation energy": -0.078}, "magnetic_order": "none", "vCPU_hours": 0.04, "longest_run": "Our DFT code, revPBE+D3 relaxation (3 atoms, 22×22×22 k-mesh, 4 steps): 4 s on 4 vCPUs (AMD EPYC)"}, {"method": "rVV10", "program": "VASP 6.6.1", "values": {"formation energy": -0.481}, "minus_measured": {"formation energy": 0.002}, "magnetic_order": "none"}, {"method": "vdW-DF-cx", "program": "VASP 6.6.1", "values": {"formation energy": -0.532}, "minus_measured": {"formation energy": -0.049}, "magnetic_order": "none"}, {"method": "vdW-DF2", "program": "VASP 6.6.1", "values": {"formation energy": -0.414}, "minus_measured": {"formation energy": 0.069}, "magnetic_order": "ferromagnetic, undecided"}, {"method": "vdW-DF3-opt2", "program": "VASP 6.6.1", "values": {"formation energy": -0.542}, "minus_measured": {"formation energy": -0.059}, "magnetic_order": "none"}, {"method": "BEEF-vdW, with its ensemble's spread", "program": "VASP 6.6.1", "relaxed_again_from": "r²SCAN", "magnetic_order_of_its_ground_state": "ferromagnetic, undecided", "uncertainty_of_the_calculation": {"formation energy": 0.09}, "values": {"formation energy": -0.389}, "minus_measured": {"formation energy": 0.094}}], "meta-GGAs": [{"method": "LAK", "program": "VASP 6.6.1", "notes": ["Its formation energy is from ω-Ti (space group P6/mmm, ferrimagnetic in LAK, unlike the real metal; LAK puts this form 16 meV per atom lower than hcp Ti) and H₂ molecules."], "values": {"formation energy": -0.501}, "minus_measured": {"formation energy": -0.018}, "magnetic_order": "ferromagnetic, undecided"}, {"method": "MS2", "program": "VASP 6.6.1", "notes": ["In our tests on magnetic metals, MS2's runs in VASP on one structure settled in states up to 0.17 eV per atom apart."], "values": {"formation energy": -0.573}, "minus_measured": {"formation energy": -0.09}, "magnetic_order": "ferromagnetic, undecided"}, {"method": "OFR2", "program": "VASP 6.6.1", "notes": ["In our tests this functional took one or more elements, which it isn't run on, to energies that seem too low by over 0.1 eV per atom. A compound could do the same."], "values": {"formation energy": -0.548}, "minus_measured": {"formation energy": -0.065}, "magnetic_order": "none"}, {"method": "revTPSS", "program": "VASP 6.6.1", "notes": ["In our tests this functional took one or more elements, which it isn't run on, to energies that seem too low by over 0.1 eV per atom. A compound could do the same."], "values": {"formation energy": -0.517}, "minus_measured": {"formation energy": -0.034}, "magnetic_order": "none"}, {"method": "r²SCAN", "program": "our DFT code", "notes": ["Its formation energy is from ω-Ti (space group P6/mmm, lower in r²SCAN than its usual form) and H₂ molecules."], "values": {"formation energy": -0.541, "cohesive energy": 3.66}, "minus_measured": {"formation energy": -0.058, "cohesive energy": 0.04}, "magnetic_order": "ferromagnetic, undecided", "vCPU_hours": 0.056, "longest_run": "Our DFT code, r²SCAN relaxation (3 atoms, 21×21×21 k-mesh, spin-polarised, 4 steps): 7 s on 4 vCPUs (AMD EPYC)"}, {"method": "r²SCAN", "program": "VASP 6.6.1", "notes": ["Its formation energy is from ω-Ti (space group P6/mmm, lower in r²SCAN than its usual form) and H₂ molecules."], "values": {"formation energy": -0.543, "cohesive energy": 3.65}, "minus_measured": {"formation energy": -0.06, "cohesive energy": 0.03}, "magnetic_order": "ferromagnetic, undecided"}, {"method": "r²SCAN", "program": "ABINIT 10.8.3", "notes": ["Its formation energy is from ω-Ti (space group P6/mmm, lower in r²SCAN than its usual form) and H₂ molecules."], "values": {"formation energy": -0.538}, "minus_measured": {"formation energy": -0.055}, "magnetic_order": "ferromagnetic, undecided"}, {"method": "r²SCAN+D3", "program": "our DFT code", "values": {"formation energy": -0.577}, "minus_measured": {"formation energy": -0.094}, "magnetic_order": "ferromagnetic, undecided", "vCPU_hours": 0.051, "longest_run": "Our DFT code, r²SCAN+D3 relaxation (3 atoms, 21×21×21 k-mesh, spin-polarised, 5 steps): 7 s on 4 vCPUs (AMD EPYC)"}, {"method": "r²SCAN+D4", "program": "our DFT code", "values": {"formation energy": -0.588}, "minus_measured": {"formation energy": -0.105}, "magnetic_order": "ferromagnetic, undecided", "vCPU_hours": 0.05, "longest_run": "Our DFT code, r²SCAN+D4 relaxation (3 atoms, 21×21×21 k-mesh, spin-polarised, 5 steps): 7 s on 4 vCPUs (AMD EPYC)"}, {"method": "r²SCAN+rVV10", "program": "our DFT code", "notes": ["Its formation energy is from ω-Ti (space group P6/mmm, lower in r²SCAN+rVV10 than its usual form) and H₂ molecules."], "values": {"formation energy": -0.565, "cohesive energy": 3.76}, "minus_measured": {"formation energy": -0.082, "cohesive energy": 0.14}, "magnetic_order": "ferromagnetic, undecided", "vCPU_hours": 0.096, "longest_run": "Our DFT code, r²SCAN+rVV10 relaxation (3 atoms, 21×21×21 k-mesh, spin-polarised, 5 steps): 11 s on 16 vCPUs (Intel Xeon)"}, {"method": "SCAN", "program": "VASP 6.6.1", "notes": ["Its formation energy is from ω-Ti (space group P6/mmm, ferrimagnetic in SCAN, unlike the real metal; SCAN puts this form 27 meV per atom lower than hcp Ti) and H₂ molecules."], "values": {"formation energy": -0.56}, "minus_measured": {"formation energy": -0.077}, "magnetic_order": "ferromagnetic, undecided"}], "hybrid functionals": [{"method": "HSE06", "program": "our DFT code", "values": {"formation energy": -0.527}, "minus_measured": {"formation energy": -0.044}, "magnetic_order": "ferromagnetic", "vCPU_hours": 1.0, "longest_run": "Our DFT code, HSE06 single point (3 atoms, 10×10×10 k-mesh, spin-polarised): 59 s on 16 vCPUs (Intel Xeon)", "notes_on_the_results": {"notes": ["Its formation energy is from ω-Ti (space group P6/mmm, ferrimagnetic in the lowest state that our search found in HSE06, unlike the real metal; HSE06 puts this form 38 meV per atom lower than hcp Ti) and H₂ molecules."]}}, {"method": "HSE06", "program": "VASP 6.6.1", "values": {"formation energy": -0.522}, "minus_measured": {"formation energy": -0.039}, "magnetic_order": "ferromagnetic", "notes_on_the_results": {"notes": ["Its formation energy is from ω-Ti (space group P6/mmm, antiferromagnetic in the lowest state that our search found in HSE06, unlike the real metal; HSE06 puts this form 54 meV per atom lower than hcp Ti) and H₂ molecules."]}}, {"method": "HSE06+D3", "program": "our DFT code", "values": {"formation energy": -0.588}, "minus_measured": {"formation energy": -0.105}, "magnetic_order": "ferromagnetic", "vCPU_hours": 1.3, "longest_run": "Our DFT code, HSE06+D3 relaxation (3 atoms, 10×10×10 k-mesh, 5 steps): 81 s on 16 vCPUs (Intel Xeon)", "notes_on_the_results": {"notes": ["Its formation energy is from ω-Ti (space group P6/mmm, ferrimagnetic in the lowest state that our search found in HSE06+D3, unlike the real metal; HSE06+D3 puts this form 37 meV per atom lower than hcp Ti) and H₂ molecules."]}}, {"method": "HSEsol", "program": "our DFT code", "values": {"formation energy": -0.608}, "minus_measured": {"formation energy": -0.125}, "magnetic_order": "ferromagnetic", "vCPU_hours": 0.97, "longest_run": "Our DFT code, HSEsol relaxation (3 atoms, 10×10×10 k-mesh, spin-polarised, 5 steps): 2.0 min on 16 vCPUs (AMD EPYC)", "notes_on_the_results": {"notes": ["Its formation energy is from ω-Ti (space group P6/mmm, ferrimagnetic in the lowest state that our search found in HSEsol, unlike the real metal; HSEsol puts this form 27 meV per atom lower than hcp Ti) and H₂ molecules."]}}, {"method": "r²SCAN0", "program": "our DFT code", "values": {"formation energy": -0.525}, "minus_measured": {"formation energy": -0.042}, "magnetic_order": "ferromagnetic", "vCPU_hours": 0.74, "longest_run": "Our DFT code, r²SCAN0 relaxation (3 atoms, 10×10×10 k-mesh, spin-polarised, 4 steps): 48 s on 16 vCPUs (AMD EPYC)", "notes_on_the_results": {"notes": ["Its formation energy is from ω-Ti (space group P6/mmm, ferrimagnetic in the lowest state that our search found in r²SCAN0, unlike the real metal; r²SCAN0 puts this form 99 meV per atom lower than hcp Ti) and H₂ molecules."]}}]}, "without_a_value": [{"methods": ["r²SCAN-L in VASP"], "why": "Our set-up doesn't run it."}, {"methods": ["AFQMC on cohesion, on r²SCAN in our DFT code"], "why": "Our set-up doesn't run it: As it's set up here, AFQMC walks closed shells at one k-point, so it takes only an insulator without moments, and this crystal isn't one."}, {"methods": ["diffusion Monte Carlo on cohesion, on r²SCAN in our DFT code"], "why": "Our set-up doesn't run it: As it's set up here, diffusion Monte Carlo takes only an insulator without moments, and this crystal isn't one."}, {"methods": ["the RPA on formation and cohesion, on r²SCAN in our DFT code"], "why": "It gave no result. Started afresh, as the RPA's runs are, r²SCAN didn't reach the state that it was relaxed in. It gave up to 0.0 μB on an atom."}]}